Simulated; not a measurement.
{"formula": "Na2In2GeSe6", "space_group": "Cc", "property": "cell", "units": {"volume": "Å³ per atom", "a": "Å", "b": "Å", "c": "Å", "β": "degrees"}, "notes": ["The measured volume is a single paper's, mostly at room temperature, and other papers' can differ from it by 1 or 2%.", "A calculated cell leaves out zero-point and thermal expansion, unless its method names them.", "The starting structure is a measured one from the Crystallography Open Database, with 22 atoms in the primitive cell.", "The measured cell has been carried to the calculated one's setting, which needn't be its paper's.", "A method without structure_from relaxed the crystal itself. Its time sums all of its runs on this crystal, with any search of magnetic orders. A method with structure_from starts from that ground state, whose runs its time leaves out, and so does one with relaxed_again_from, which then relaxes the crystal by its own method. Runs on elements and free atoms, which many crystals share, are mostly left out too. Machines differ, so like runs' times can differ severalfold. K-points are counted before symmetry."], "measured": [{"quantity": "volume", "value": 28.33, "conditions": "at an unlisted temperature", "source": "Zhou et al., Dalton Transactions, 2016; COD 7038848"}, {"quantity": "a", "value": 12.707, "conditions": "at an unlisted temperature", "source": "Zhou et al., Dalton Transactions, 2016; COD 7038848"}, {"quantity": "b", "value": 8.116, "conditions": "at an unlisted temperature", "source": "Zhou et al., Dalton Transactions, 2016; COD 7038848"}, {"quantity": "c", "value": 12.76, "conditions": "at an unlisted temperature", "source": "Zhou et al., Dalton Transactions, 2016; COD 7038848"}, {"quantity": "β", "value": 108.7, "conditions": "at an unlisted temperature", "source": "Zhou et al., Dalton Transactions, 2016; COD 7038848"}], "calculated": {"the local density approximation": [{"method": "LDA", "program": "our DFT code", "values": {"volume": 27.0, "a": 12.478, "b": 8.002, "c": 12.606, "β": 109.29}, "minus_measured": {"volume": -1.33, "a": -0.229, "b": -0.114, "c": -0.154, "β": 0.59}, "volume_above_measured_percent": -4.7, "vCPU_hours": 0.51, "longest_run": "Our DFT code, LDA single point (22 atoms, 18 k-points, spin-polarised): 65 s on 4 vCPUs (AMD EPYC)"}], "GGAs": [{"method": "AM05", "program": "VASP 6.6.1", "values": {"volume": 29.73, "a": 12.67, "b": 8.402, "c": 12.942, "β": 108.3}, "minus_measured": {"volume": 1.4, "a": -0.037, "b": 0.286, "c": 0.182, "β": -0.4}, "volume_above_measured_percent": 4.9}, {"method": "BLYP", "program": "our DFT code", "values": {"volume": 32.72, "a": 13.208, "b": 8.548, "c": 13.46, "β": 108.67}, "minus_measured": {"volume": 4.39, "a": 0.501, "b": 0.432, "c": 0.7, "β": -0.03}, "volume_above_measured_percent": 15.5, "vCPU_hours": 0.73, "longest_run": "Our DFT code, BLYP relaxation (22 atoms, 15 k-points, 7 steps): 48 s on 16 vCPUs (Intel Xeon)"}, {"method": "PBE", "program": "VASP 6.6.1", "values": {"volume": 30.53, "a": 12.838, "b": 8.413, "c": 13.115, "β": 108.53}, "minus_measured": {"volume": 2.2, "a": 0.131, "b": 0.297, "c": 0.355, "β": -0.17}, "volume_above_measured_percent": 7.8}, {"method": "PBE", "program": "our DFT code", "values": {"volume": 30.5, "a": 12.856, "b": 8.407, "c": 13.097, "β": 108.52}, "minus_measured": {"volume": 2.17, "a": 0.149, "b": 0.291, "c": 0.337, "β": -0.18}, "volume_above_measured_percent": 7.7, "vCPU_hours": 0.69, "longest_run": "Our DFT code, PBE single point (22 atoms, 64 k-points): 46 s on 16 vCPUs (Intel Xeon)"}, {"method": "PBEsol", "program": "our DFT code", "values": {"volume": 28.55, "a": 12.614, "b": 8.227, "c": 12.787, "β": 108.81}, "minus_measured": {"volume": 0.22, "a": -0.093, "b": 0.111, "c": 0.027, "β": 0.11}, "volume_above_measured_percent": 0.8, "vCPU_hours": 0.54, "longest_run": "Our DFT code, PBEsol single point (22 atoms, 18 k-points, spin-polarised): 42 s on 4 vCPUs (AMD EPYC)"}, {"method": "PBEsol", "program": "VASP 6.6.1", "values": {"volume": 28.58, "a": 12.606, "b": 8.233, "c": 12.799, "β": 108.79}, "minus_measured": {"volume": 0.25, "a": -0.101, "b": 0.117, "c": 0.039, "β": 0.09}, "volume_above_measured_percent": 0.9}, {"method": "revPBE", "program": "our DFT code", "values": {"volume": 32.2, "a": 13.024, "b": 8.598, "c": 13.309, "β": 108.09}, "minus_measured": {"volume": 3.87, "a": 0.317, "b": 0.482, "c": 0.549, "β": -0.61}, "volume_above_measured_percent": 13.7, "vCPU_hours": 0.87, "longest_run": "Our DFT code, revPBE single point (22 atoms, 18 k-points, spin-polarised): 67 s on 4 vCPUs (AMD EPYC)"}, {"method": "RPBE", "program": "our DFT code", "values": {"volume": 32.57, "a": 13.093, "b": 8.611, "c": 13.367, "β": 108.04}, "minus_measured": {"volume": 4.24, "a": 0.386, "b": 0.495, "c": 0.607, "β": -0.66}, "volume_above_measured_percent": 15.0, "vCPU_hours": 0.82, "longest_run": "Our DFT code, RPBE single point (22 atoms, 18 k-points, spin-polarised): 65 s on 4 vCPUs (AMD EPYC)"}], "GGAs with dispersion forces": [{"method": "BEEF-vdW", "program": "VASP 6.6.1", "values": {"volume": 30.79, "a": 12.986, "b": 8.342, "c": 13.204, "β": 108.7}, "minus_measured": {"volume": 2.46, "a": 0.279, "b": 0.226, "c": 0.444, "β": 0.0}, "volume_above_measured_percent": 8.7}, {"method": "optB86b-vdW", "program": "VASP 6.6.1", "values": {"volume": 28.76, "a": 12.772, "b": 8.132, "c": 12.882, "β": 108.95}, "minus_measured": {"volume": 0.43, "a": 0.065, "b": 0.016, "c": 0.122, "β": 0.25}, "volume_above_measured_percent": 1.5}, {"method": "optB88-vdW", "program": "VASP 6.6.1", "values": {"volume": 29.15, "a": 12.849, "b": 8.141, "c": 12.974, "β": 109.09}, "minus_measured": {"volume": 0.82, "a": 0.142, "b": 0.025, "c": 0.214, "β": 0.39}, "volume_above_measured_percent": 2.9}, {"method": "PBE+D3", "program": "our DFT code", "values": {"volume": 28.02, "a": 12.758, "b": 8.004, "c": 12.794, "β": 109.3}, "minus_measured": {"volume": -0.31, "a": 0.051, "b": -0.112, "c": 0.034, "β": 0.6}, "volume_above_measured_percent": -1.1, "vCPU_hours": 0.46, "longest_run": "Our DFT code, PBE+D3 single point (22 atoms, 18 k-points, spin-polarised): 39 s on 4 vCPUs (AMD EPYC)"}, {"method": "rev-vdW-DF2", "program": "VASP 6.6.1", "values": {"volume": 28.91, "a": 12.767, "b": 8.165, "c": 12.904, "β": 108.97}, "minus_measured": {"volume": 0.58, "a": 0.06, "b": 0.049, "c": 0.144, "β": 0.27}, "volume_above_measured_percent": 2.1}, {"method": "revPBE+D3", "program": "our DFT code", "values": {"volume": 27.41, "a": 12.753, "b": 7.895, "c": 12.705, "β": 109.46}, "minus_measured": {"volume": -0.92, "a": 0.046, "b": -0.221, "c": -0.055, "β": 0.76}, "volume_above_measured_percent": -3.2, "vCPU_hours": 0.45, "longest_run": "Our DFT code, revPBE+D3 single point (22 atoms, 18 k-points, spin-polarised): 37 s on 4 vCPUs (AMD EPYC)"}, {"method": "rVV10", "program": "VASP 6.6.1", "values": {"volume": 29.45, "a": 12.917, "b": 8.15, "c": 13.045, "β": 109.37}, "minus_measured": {"volume": 1.12, "a": 0.21, "b": 0.034, "c": 0.285, "β": 0.67}, "volume_above_measured_percent": 3.9}, {"method": "vdW-DF-cx", "program": "VASP 6.6.1", "values": {"volume": 28.61, "a": 12.704, "b": 8.177, "c": 12.801, "β": 108.78}, "minus_measured": {"volume": 0.28, "a": -0.003, "b": 0.061, "c": 0.041, "β": 0.08}, "volume_above_measured_percent": 1.0}, {"method": "vdW-DF2", "program": "VASP 6.6.1", "values": {"volume": 31.75, "a": 13.288, "b": 8.3, "c": 13.426, "β": 109.37}, "minus_measured": {"volume": 3.42, "a": 0.581, "b": 0.184, "c": 0.666, "β": 0.67}, "volume_above_measured_percent": 12.1}, {"method": "vdW-DF3-opt2", "program": "VASP 6.6.1", "values": {"volume": 28.59, "a": 12.758, "b": 8.107, "c": 12.871, "β": 109.09}, "minus_measured": {"volume": 0.26, "a": 0.051, "b": -0.009, "c": 0.111, "β": 0.39}, "volume_above_measured_percent": 0.9}], "meta-GGAs": [{"method": "LAK", "program": "VASP 6.6.1", "values": {"volume": 30.02, "a": 12.96, "b": 8.215, "c": 13.132, "β": 109.14}, "minus_measured": {"volume": 1.69, "a": 0.253, "b": 0.099, "c": 0.372, "β": 0.44}, "volume_above_measured_percent": 6.0}, {"method": "MS2", "program": "VASP 6.6.1", "values": {"volume": 29.15, "a": 12.684, "b": 8.251, "c": 12.916, "β": 108.42}, "minus_measured": {"volume": 0.82, "a": -0.023, "b": 0.135, "c": 0.156, "β": -0.28}, "volume_above_measured_percent": 2.9}, {"method": "revTPSS", "program": "VASP 6.6.1", "values": {"volume": 29.56, "a": 12.678, "b": 8.368, "c": 12.914, "β": 108.29}, "minus_measured": {"volume": 1.23, "a": -0.029, "b": 0.252, "c": 0.154, "β": -0.41}, "volume_above_measured_percent": 4.4}, {"method": "r²SCAN", "program": "our DFT code", "values": {"volume": 29.36, "a": 12.735, "b": 8.271, "c": 12.939, "β": 108.56}, "minus_measured": {"volume": 1.03, "a": 0.028, "b": 0.155, "c": 0.179, "β": -0.14}, "volume_above_measured_percent": 3.7, "vCPU_hours": 1.2, "longest_run": "Our DFT code, r²SCAN single point with band energies (22 atoms, 18 k-points, bands at 50 k-points): 77 s on 16 vCPUs (Intel Xeon)"}, {"method": "r²SCAN", "program": "VASP 6.6.1", "values": {"volume": 29.26, "a": 12.72, "b": 8.252, "c": 12.938, "β": 108.58}, "minus_measured": {"volume": 0.93, "a": 0.013, "b": 0.136, "c": 0.178, "β": -0.12}, "volume_above_measured_percent": 3.3}, {"method": "r²SCAN", "program": "ABINIT 10.8.3", "values": {"volume": 29.41, "a": 12.728, "b": 8.281, "c": 12.948, "β": 108.53}, "minus_measured": {"volume": 1.08, "a": 0.021, "b": 0.165, "c": 0.188, "β": -0.17}, "volume_above_measured_percent": 3.8}, {"method": "r²SCAN+D3", "program": "our DFT code", "values": {"volume": 28.34, "a": 12.722, "b": 8.081, "c": 12.824, "β": 108.93}, "minus_measured": {"volume": 0.01, "a": 0.015, "b": -0.035, "c": 0.064, "β": 0.23}, "volume_above_measured_percent": 0.0, "vCPU_hours": 0.73, "longest_run": "Our DFT code, r²SCAN+D3 relaxation (22 atoms, 18 k-points, 7 steps): 35 s on 16 vCPUs (AMD EPYC)"}, {"method": "r²SCAN+D4", "program": "our DFT code", "values": {"volume": 28.7, "a": 12.83, "b": 8.092, "c": 12.846, "β": 108.74}, "minus_measured": {"volume": 0.37, "a": 0.123, "b": -0.024, "c": 0.086, "β": 0.04}, "volume_above_measured_percent": 1.3, "vCPU_hours": 0.84, "longest_run": "Our DFT code, r²SCAN+D4 relaxation (22 atoms, 15 k-points, 7 steps): 40 s on 16 vCPUs (Intel Xeon)"}, {"method": "r²SCAN+rVV10", "program": "our DFT code", "values": {"volume": 28.4, "a": 12.725, "b": 8.096, "c": 12.822, "β": 108.9}, "minus_measured": {"volume": 0.07, "a": 0.018, "b": -0.02, "c": 0.062, "β": 0.2}, "volume_above_measured_percent": 0.3, "vCPU_hours": 1.0, "longest_run": "Our DFT code, r²SCAN+rVV10 single point (22 atoms, 64 k-points): 41 s on 16 vCPUs (Intel Xeon)"}, {"method": "SCAN", "program": "VASP 6.6.1", "values": {"volume": 28.95, "a": 12.69, "b": 8.208, "c": 12.91, "β": 108.66}, "minus_measured": {"volume": 0.62, "a": -0.017, "b": 0.092, "c": 0.15, "β": -0.04}, "volume_above_measured_percent": 2.2}], "hybrid functionals": [{"method": "B3LYP", "program": "our DFT code", "values": {"volume": 31.42, "a": 13.018, "b": 8.445, "c": 13.262, "β": 108.52}, "minus_measured": {"volume": 3.09, "a": 0.311, "b": 0.329, "c": 0.502, "β": -0.18}, "volume_above_measured_percent": 10.9, "vCPU_hours": 2.6, "longest_run": "Our DFT code, r²SCAN single point with band energies (22 atoms, 18 k-points, bands at 51 k-points): 89 s on 16 vCPUs (Intel Xeon)"}, {"method": "HSE06", "program": "our DFT code", "values": {"volume": 29.8, "a": 12.747, "b": 8.347, "c": 12.983, "β": 108.35}, "minus_measured": {"volume": 1.47, "a": 0.04, "b": 0.231, "c": 0.223, "β": -0.35}, "volume_above_measured_percent": 5.2, "vCPU_hours": 2.0, "longest_run": "Our DFT code, HSE06 relaxation (22 atoms, 15 k-points, 5 steps): 57 s on 32 vCPUs (AMD EPYC)"}, {"method": "HSE06", "program": "VASP 6.6.1", "values": {"volume": 29.82, "a": 12.738, "b": 8.355, "c": 12.99, "β": 108.39}, "minus_measured": {"volume": 1.49, "a": 0.031, "b": 0.239, "c": 0.23, "β": -0.31}, "volume_above_measured_percent": 5.3}, {"method": "HSE06+D3", "program": "our DFT code", "values": {"volume": 27.01, "a": 12.655, "b": 7.864, "c": 12.659, "β": 109.34}, "minus_measured": {"volume": -1.32, "a": -0.052, "b": -0.252, "c": -0.101, "β": 0.64}, "volume_above_measured_percent": -4.6, "vCPU_hours": 1.9, "longest_run": "Our DFT code, HSE06+D3 relaxation (22 atoms, 15 k-points, 8 steps): 1.9 min on 16 vCPUs (AMD EPYC)"}, {"method": "HSEsol", "program": "our DFT code", "values": {"volume": 28.53, "a": 12.582, "b": 8.226, "c": 12.79, "β": 108.48}, "minus_measured": {"volume": 0.2, "a": -0.125, "b": 0.11, "c": 0.03, "β": -0.22}, "volume_above_measured_percent": 0.7, "vCPU_hours": 9.1, "longest_run": "Our DFT code, HSEsol relaxation (22 atoms, 15 k-points, 5 steps): 12 min on 32 vCPUs (AMD EPYC)"}, {"method": "PBE0", "program": "our DFT code", "values": {"volume": 29.71, "a": 12.725, "b": 8.344, "c": 12.974, "β": 108.35}, "minus_measured": {"volume": 1.38, "a": 0.018, "b": 0.228, "c": 0.214, "β": -0.35}, "volume_above_measured_percent": 4.9, "vCPU_hours": 3.0, "longest_run": "Our DFT code, PBE0 relaxation (22 atoms, 15 k-points, 7 steps): 2.2 min on 32 vCPUs (AMD EPYC)"}, {"method": "r²SCAN0", "program": "our DFT code", "values": {"volume": 29.05, "a": 12.676, "b": 8.25, "c": 12.885, "β": 108.44}, "minus_measured": {"volume": 0.72, "a": -0.031, "b": 0.134, "c": 0.125, "β": -0.26}, "volume_above_measured_percent": 2.5, "vCPU_hours": 4.1, "longest_run": "Our DFT code, r²SCAN0 relaxation (22 atoms, 15 k-points, 7 steps): 3.6 min on 32 vCPUs (Intel Xeon)"}, {"method": "r²SCANh", "program": "our DFT code", "values": {"volume": 29.24, "a": 12.712, "b": 8.259, "c": 12.921, "β": 108.5}, "minus_measured": {"volume": 0.91, "a": 0.005, "b": 0.143, "c": 0.161, "β": -0.2}, "volume_above_measured_percent": 3.2, "vCPU_hours": 2.0, "longest_run": "Our DFT code, r²SCANh relaxation (22 atoms, 15 k-points, 7 steps): 63 s on 32 vCPUs (AMD EPYC)"}]}, "without_a_value": [{"methods": ["r²SCAN-L in VASP"], "why": "Our set-up doesn't run it."}, {"methods": ["OFR2 in VASP"], "why": "Our set-up doesn't run it."}]}